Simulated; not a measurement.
{"formula": "SmTe", "space_group": "Fm-3m", "property": "cell", "units": {"volume": "Å³ per atom", "a": "Å"}, "notes": ["The measured volume is a single paper's, mostly at room temperature, and other papers' can differ from it by 1 or 2%.", "A calculated cell leaves out zero-point and thermal expansion, unless its method names them.", "The starting structure is a measured one from the Crystallography Open Database, with 2 atoms in the primitive cell.", "Its ground states have the 4f electrons of Sm in the valence, without multiplets, so a moment is a spin moment alone. The real Sm²⁺ ion has no moment in its ground state, since its orbital moment cancels its spin. So the magnetic order here isn't real, though in our tests with r²SCAN+U it moved the gap by 0.5 eV.", "The ground states with a U are in r²SCAN+U (U = 5 eV on Sm), LDA+U (U = 5 eV on Sm), PBE+U (U = 5 eV on Sm) and PBEsol+U (U = 5 eV on Sm).", "Each ground state has the lowest of a few collinear magnetic orders, which needn't be the real crystal's.", "A method without structure_from relaxed the crystal itself. Its time sums all of its runs on this crystal, with any search of magnetic orders. A method with structure_from starts from that ground state, whose runs its time leaves out, and so does one with relaxed_again_from, which then relaxes the crystal by its own method. Runs on elements and free atoms, which many crystals share, are mostly left out too. Machines differ, so like runs' times can differ severalfold. K-points are counted before symmetry."], "notes_on_several_methods": [{"methods": ["LDA", "BLYP", "PBE", "PBEsol", "revPBE", "RPBE", "r²SCAN", "r²SCAN+rVV10"], "note": "The ground state's runs didn't search the filling of the open d or f shell, so a state of lower energy, perhaps with a gap, may have been missed."}], "measured": [{"quantity": "volume", "value": 35.61, "conditions": "at an unlisted temperature", "source": "Miller et al., Proceedings of the Conference of Rare Earth Research, 2nd, Colorado, page 233, 1962; COD 1541234"}, {"quantity": "a", "value": 6.58, "conditions": "at an unlisted temperature", "source": "Miller et al., Proceedings of the Conference of Rare Earth Research, 2nd, Colorado, page 233, 1962; COD 1541234"}], "calculated": {"the local density approximation": [{"method": "LDA", "program": "dft", "values": {"volume": 30.8, "a": 6.269}, "minus_measured": {"volume": -4.81, "a": -0.311}, "volume_above_measured_percent": -13.5, "magnetic_order": "ferromagnetic", "vCPU_hours": 1.2, "longest_run": "LDA single point (8 atoms, 256 k-points, spin-polarised, light settings): 2.6 min on 4 vCPUs (AMD EPYC)"}], "GGAs": [{"method": "BLYP", "program": "dft", "values": {"volume": 37.24, "a": 6.679}, "minus_measured": {"volume": 1.63, "a": 0.099}, "volume_above_measured_percent": 4.6, "magnetic_order": "ferromagnetic", "vCPU_hours": 1.4, "longest_run": "BLYP relaxation (8 atoms, 1,024 k-points, spin-polarised, 4 steps): 96 s on 16 vCPUs (Intel Xeon)"}, {"method": "PBE", "program": "dft", "values": {"volume": 34.3, "a": 6.498}, "minus_measured": {"volume": -1.31, "a": -0.082}, "volume_above_measured_percent": -3.7, "magnetic_order": "ferromagnetic", "vCPU_hours": 0.48, "longest_run": "PBE relaxation (4 atoms, 1,536 k-points, spin-polarised, 4 steps): 45 s on 16 vCPUs (Intel Xeon)"}, {"method": "PBEsol", "program": "dft", "values": {"volume": 32.03, "a": 6.352}, "minus_measured": {"volume": -3.58, "a": -0.228}, "volume_above_measured_percent": -10.0, "magnetic_order": "ferromagnetic", "vCPU_hours": 0.6, "longest_run": "PBEsol single point (8 atoms, 256 k-points, spin-polarised, light settings): 44 s on 4 vCPUs (AMD EPYC)"}, {"method": "revPBE", "program": "dft", "values": {"volume": 35.65, "a": 6.583}, "minus_measured": {"volume": 0.04, "a": 0.003}, "volume_above_measured_percent": 0.1, "magnetic_order": "ferromagnetic", "vCPU_hours": 0.58, "longest_run": "revPBE relaxation (8 atoms, 1,024 k-points, spin-polarised, 5 steps): 63 s on 16 vCPUs (AMD EPYC)"}, {"method": "RPBE", "program": "dft", "values": {"volume": 36.18, "a": 6.615}, "minus_measured": {"volume": 0.57, "a": 0.035}, "volume_above_measured_percent": 1.6, "magnetic_order": "ferromagnetic", "vCPU_hours": 0.67, "longest_run": "RPBE relaxation (8 atoms, 1,024 k-points, spin-polarised, 4 steps): 61 s on 16 vCPUs (Intel Xeon)"}], "meta-GGAs": [{"method": "r²SCAN", "program": "dft", "values": {"volume": 34.84, "a": 6.532}, "minus_measured": {"volume": -0.77, "a": -0.048}, "volume_above_measured_percent": -2.2, "magnetic_order": "ferromagnetic, undecided", "vCPU_hours": 1.3, "longest_run": "r²SCAN single point (8 atoms, 256 k-points, spin-polarised, light settings): 86 s on 4 vCPUs (AMD EPYC)"}], "functionals with a Hubbard U": [{"method": "LDA+U", "program": "dft", "values": {"volume": 33.07, "a": 6.42}, "minus_measured": {"volume": -2.54, "a": -0.16}, "volume_above_measured_percent": -7.1, "magnetic_order": "ferromagnetic", "vCPU_hours": 0.26, "longest_run": "LDA+U relaxation (4 atoms, 1,728 k-points, spin-polarised, 4 steps): 21 s on 16 vCPUs (AMD EPYC)"}, {"method": "PBE+U", "program": "dft", "values": {"volume": 36.75, "a": 6.65}, "minus_measured": {"volume": 1.14, "a": 0.07}, "volume_above_measured_percent": 3.2, "magnetic_order": "ferromagnetic, undecided", "vCPU_hours": 0.13, "longest_run": "PBE+U relaxation (2 atoms, 12×12×12 k-mesh, spin-polarised, 8 steps): 27 s on 4 vCPUs (AMD EPYC)"}, {"method": "PBEsol+U", "program": "dft", "values": {"volume": 34.45, "a": 6.508}, "minus_measured": {"volume": -1.16, "a": -0.072}, "volume_above_measured_percent": -3.3, "magnetic_order": "ferromagnetic, undecided", "vCPU_hours": 0.34, "longest_run": "PBEsol+U relaxation (2 atoms, 15×15×15 k-mesh, spin-polarised, 4 steps): 33 s on 4 vCPUs (AMD EPYC)"}, {"method": "r²SCAN+U", "program": "dft", "values": {"volume": 36.76, "a": 6.65}, "minus_measured": {"volume": 1.15, "a": 0.07}, "volume_above_measured_percent": 3.2, "magnetic_order": "antiferromagnetic", "vCPU_hours": 0.2, "longest_run": "r²SCAN+U relaxation (2 atoms, 12×12×12 k-mesh, spin-polarised, 8 steps): 37 s on 4 vCPUs (AMD EPYC)"}], "hybrid functionals": [{"method": "B3LYP", "program": "dft", "values": {"volume": 38.57, "a": 6.758}, "minus_measured": {"volume": 2.96, "a": 0.178}, "volume_above_measured_percent": 8.3, "magnetic_order": "ferromagnetic, undecided", "vCPU_hours": 18, "longest_run": "B3LYP single point (4 atoms, 432 k-points, spin-polarised): 36 min on 16 vCPUs (Intel Xeon)"}, {"method": "HSE06", "program": "dft", "values": {"volume": 36.65, "a": 6.643}, "minus_measured": {"volume": 1.04, "a": 0.063}, "volume_above_measured_percent": 2.9, "magnetic_order": "ferromagnetic, undecided", "vCPU_hours": 26, "longest_run": "HSE06 single point (4 atoms, 432 k-points, spin-polarised): 54 min on 16 vCPUs (AMD EPYC)"}, {"method": "HSEsol", "program": "dft", "values": {"volume": 35.09, "a": 6.548}, "minus_measured": {"volume": -0.52, "a": -0.032}, "volume_above_measured_percent": -1.5, "magnetic_order": "ferromagnetic, undecided", "vCPU_hours": 21, "longest_run": "HSEsol single point (4 atoms, 432 k-points, spin-polarised): 50 min on 16 vCPUs (Intel Xeon)"}, {"method": "PBE0", "program": "dft", "values": {"volume": 36.67, "a": 6.645}, "minus_measured": {"volume": 1.06, "a": 0.065}, "volume_above_measured_percent": 3.0, "magnetic_order": "ferromagnetic, undecided", "vCPU_hours": 27, "longest_run": "PBE0 single point (4 atoms, 432 k-points, spin-polarised): 49 min on 16 vCPUs (Intel Xeon)"}, {"method": "r²SCAN0", "program": "dft", "values": {"volume": 36.83, "a": 6.654}, "minus_measured": {"volume": 1.22, "a": 0.074}, "volume_above_measured_percent": 3.4, "magnetic_order": "ferromagnetic, undecided", "vCPU_hours": 48, "longest_run": "r²SCAN0 single point (4 atoms, 432 k-points, spin-polarised): 2.3 h on 16 vCPUs (Intel Xeon)", "notes_on_the_results": {"notes": ["Its ground state's energy between orders doesn't measure the spins' coupling, since the opposed order's relaxation ended above its start."]}}, {"method": "r²SCANh", "program": "dft", "values": {"volume": 36.02, "a": 6.605}, "minus_measured": {"volume": 0.41, "a": 0.025}, "volume_above_measured_percent": 1.1, "magnetic_order": "ferromagnetic, undecided", "vCPU_hours": 30, "longest_run": "r²SCANh single point (4 atoms, 432 k-points, spin-polarised): 82 min on 16 vCPUs (Intel Xeon)"}]}}